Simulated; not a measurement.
{"formula": "SrTiO3", "space_group": "Pm-3m", "property": "permittivity and refractive index", "units": {}, "notes": ["A static permittivity can change greatly with temperature where a phonon is soft.", "An index that is measured with visible or near-infrared light lies above its long-wavelength limit, and the more so the nearer the light is to the gap.", "The starting structure is a measured one from the Crystallography Open Database, with 5 atoms in the primitive cell.", "A method without structure_from relaxed the crystal itself. Its time sums all of its runs on this crystal, with any search of magnetic orders. A method with structure_from starts from that ground state, whose runs its time leaves out, and so does one with relaxed_again_from, which then relaxes the crystal by its own method. Runs on elements and free atoms, which many crystals share, are mostly left out too. Machines differ, so like runs' times can differ severalfold. K-points are counted before symmetry."], "caution": "Some of these results are doubtful; see the notes after them.", "measured": [{"quantity": "static permittivity", "value": 316.3, "conditions": "at room temperature, by microwave cavity resonance, on a single crystal", "source": "Zhao et al., arXiv:2008.07088, 2020"}, {"quantity": "electronic permittivity", "value": 5.1, "conditions": "for light of 0.9 eV, at 300 K, by ellipsometry, on a single crystal", "source": "Rössle et al., arXiv:1309.1245, 2013"}, {"quantity": "refractive index", "value": 2.264, "conditions": "for light of 2,000 nm, by minimum deviation in a prism, on a single crystal", "source": "Bond, Journal of Applied Physics, 1965"}], "calculated": {"the local density approximation": [{"method": "LDA", "program": "our DFT code", "structure_from": "LDA", "calculation": "the dielectric response", "qualified_as": {"refractive index": "of the electrons alone, at long wavelengths"}, "caution": "Some of these results are doubtful; see the notes after them.", "values": {"electronic permittivity": 6.3, "refractive index": 2.51}, "minus_measured": {"electronic permittivity": 1.2, "refractive index": 0.25}, "vCPU_hours": 0.046, "longest_run": "Our DFT code, LDA DFPT Γ-point phonons, permittivity and Born charges with their ground state (5 atoms, 256 k-points, 256-point k-mesh for the field's response in a reduced basis): 41 s on 4 vCPUs (Intel Xeon)", "notes_on_the_results": {"notes": ["The static permittivity is too unsure to count as a result. A polar vibration, at 27i cm⁻¹, is too near zero to tell whether the crystal would distort, since for such a vibration a real frequency under 52 cm⁻¹ can't be told from an imaginary one."]}}], "GGAs": [{"method": "BLYP", "program": "our DFT code", "structure_from": "BLYP", "calculation": "the dielectric response", "qualified_as": {"refractive index": "of the electrons alone, at long wavelengths"}, "caution": "Some of these results are doubtful; see the notes after them.", "values": {"electronic permittivity": 6.26, "refractive index": 2.5}, "minus_measured": {"electronic permittivity": 1.16, "refractive index": 0.24}, "vCPU_hours": 0.057, "longest_run": "Our DFT code, BLYP DFPT Γ-point phonons, permittivity and Born charges with their ground state (5 atoms, 256 k-points, 256-point k-mesh for the field's response in a reduced basis): 51 s on 4 vCPUs (Intel Xeon)", "notes_on_the_results": {"notes": ["A vibration at Γ is imaginary, at 176i cm⁻¹, so in BLYP the crystal would distort, unless zero-point motion or heat holds it."]}}, {"method": "PBE", "program": "our DFT code", "structure_from": "PBE", "calculation": "the dielectric response", "qualified_as": {"refractive index": "of the electrons alone, at long wavelengths"}, "caution": "Some of these results are doubtful; see the notes after them.", "values": {"electronic permittivity": 6.29, "refractive index": 2.51}, "minus_measured": {"electronic permittivity": 1.19, "refractive index": 0.25}, "vCPU_hours": 0.11, "longest_run": "Our DFT code, PBE DFPT Γ-point phonons, permittivity and Born charges with their ground state (5 atoms, 256 k-points, 256-point k-mesh for the field's response in a reduced basis): 96 s on 4 vCPUs (Intel Xeon)", "notes_on_the_results": {"notes": ["A vibration at Γ is imaginary, at 140i cm⁻¹, so in PBE the crystal would distort, unless zero-point motion or heat holds it."]}}, {"method": "PBEsol", "program": "our DFT code", "structure_from": "PBEsol", "calculation": "the dielectric response", "qualified_as": {"refractive index": "of the electrons alone, at long wavelengths"}, "caution": "Some of these results are doubtful; see the notes after them.", "values": {"electronic permittivity": 6.31, "refractive index": 2.51}, "minus_measured": {"electronic permittivity": 1.21, "refractive index": 0.25}, "vCPU_hours": 0.046, "longest_run": "Our DFT code, PBEsol DFPT Γ-point phonons, permittivity and Born charges with their ground state (5 atoms, 256 k-points, 256-point k-mesh for the field's response in a reduced basis): 41 s on 4 vCPUs (Intel Xeon)", "notes_on_the_results": {"notes": ["A vibration at Γ is imaginary, at 78i cm⁻¹, so in PBEsol the crystal would distort, unless zero-point motion or heat holds it."]}}, {"method": "revPBE", "program": "our DFT code", "structure_from": "revPBE", "calculation": "the dielectric response", "qualified_as": {"refractive index": "of the electrons alone, at long wavelengths"}, "caution": "Some of these results are doubtful; see the notes after them.", "values": {"electronic permittivity": 6.29, "refractive index": 2.51}, "minus_measured": {"electronic permittivity": 1.19, "refractive index": 0.25}, "vCPU_hours": 0.051, "longest_run": "Our DFT code, revPBE DFPT Γ-point phonons, permittivity and Born charges with their ground state (5 atoms, 256 k-points, 256-point k-mesh for the field's response in a reduced basis): 46 s on 4 vCPUs (Intel Xeon)", "notes_on_the_results": {"notes": ["A vibration at Γ is imaginary, at 173i cm⁻¹, so in revPBE the crystal would distort, unless zero-point motion or heat holds it."]}}, {"method": "RPBE", "program": "our DFT code", "structure_from": "RPBE", "calculation": "the dielectric response", "qualified_as": {"refractive index": "of the electrons alone, at long wavelengths"}, "caution": "Some of these results are doubtful; see the notes after them.", "values": {"electronic permittivity": 6.3, "refractive index": 2.51}, "minus_measured": {"electronic permittivity": 1.2, "refractive index": 0.25}, "vCPU_hours": 0.094, "longest_run": "Our DFT code, RPBE DFPT Γ-point phonons, permittivity and Born charges with their ground state (5 atoms, 256 k-points, 256-point k-mesh for the field's response in a reduced basis): 85 s on 4 vCPUs (Intel Xeon)", "notes_on_the_results": {"notes": ["A vibration at Γ is imaginary, at 185i cm⁻¹, so in RPBE the crystal would distort, unless zero-point motion or heat holds it."]}}], "GGAs with dispersion forces": [{"method": "PBE+D3", "program": "our DFT code", "structure_from": "PBE+D3", "calculation": "the dielectric response", "qualified_as": {"refractive index": "of the electrons alone, at long wavelengths"}, "caution": "Some of these results are doubtful; see the notes after them.", "values": {"electronic permittivity": 6.25, "refractive index": 2.5}, "minus_measured": {"electronic permittivity": 1.15, "refractive index": 0.24}, "vCPU_hours": 0.12, "longest_run": "Our DFT code, PBE+D3 DFPT Γ-point phonons, permittivity and Born charges with their ground state (5 atoms, 256 k-points, 256-point k-mesh for the field's response in a reduced basis): 1.9 min on 4 vCPUs (Intel Xeon)", "notes_on_the_results": {"notes": ["A vibration at Γ is imaginary, at 96i cm⁻¹, so in PBE+D3 the crystal would distort, unless zero-point motion or heat holds it."]}}, {"method": "revPBE+D3", "program": "our DFT code", "structure_from": "revPBE+D3", "calculation": "the dielectric response", "qualified_as": {"refractive index": "of the electrons alone, at long wavelengths"}, "caution": "Some of these results are doubtful; see the notes after them.", "values": {"electronic permittivity": 6.21, "refractive index": 2.49}, "minus_measured": {"electronic permittivity": 1.11, "refractive index": 0.23}, "vCPU_hours": 0.087, "longest_run": "Our DFT code, revPBE+D3 DFPT Γ-point phonons, permittivity and Born charges with their ground state (5 atoms, 256 k-points, 256-point k-mesh for the field's response in a reduced basis): 78 s on 4 vCPUs (Intel Xeon)", "notes_on_the_results": {"notes": ["A vibration at Γ is imaginary, at 95i cm⁻¹, so in revPBE+D3 the crystal would distort, unless zero-point motion or heat holds it."]}}], "meta-GGAs": [{"method": "r²SCAN", "program": "our DFT code", "structure_from": "r²SCAN", "calculation": "the dielectric response", "qualified_as": {"refractive index": "of the electrons alone, at long wavelengths"}, "caution": "Some of these results are doubtful; see the notes after them.", "values": {"electronic permittivity": 5.64, "refractive index": 2.37}, "minus_measured": {"electronic permittivity": 0.54, "refractive index": 0.11}, "vCPU_hours": 0.066, "longest_run": "Our DFT code, r²SCAN DFPT Γ-point phonons, permittivity and Born charges with their ground state (5 atoms, 256 k-points, 256-point k-mesh for the field's response in a reduced basis, 800-point k-mesh for the sum of the electric susceptibility): 59 s on 4 vCPUs (Intel Xeon)", "notes_on_the_results": {"notes": ["A vibration at Γ is imaginary, at 87i cm⁻¹, so in r²SCAN the crystal would distort, unless zero-point motion or heat holds it."]}}, {"method": "r²SCAN", "program": "VASP 6.6.1", "structure_from": "r²SCAN", "calculation": "the dielectric response", "qualified_as": {"refractive index": "of the electrons alone, at long wavelengths"}, "notes": ["VASP calculated the response to a field from finite fields, and the vibrations at Γ from displacements in r²SCAN, for the crystal as our DFT code relaxed it."], "caution": "Some of these results are doubtful; see the notes after them.", "values": {"electronic permittivity": 5.63, "refractive index": 2.37}, "minus_measured": {"electronic permittivity": 0.53, "refractive index": 0.11}, "notes_on_the_results": {"notes": ["A vibration at Γ is imaginary, at 80i cm⁻¹, so in r²SCAN the crystal would distort, unless zero-point motion or heat holds it."]}}, {"method": "r²SCAN", "program": "our DFT code", "structure_from": "r²SCAN+rVV10", "calculation": "the dielectric response", "qualified_as": {"refractive index": "of the electrons alone, at long wavelengths"}, "caution": "Some of these results are doubtful; see the notes after them.", "values": {"electronic permittivity": 5.63, "refractive index": 2.37}, "minus_measured": {"electronic permittivity": 0.53, "refractive index": 0.11}, "vCPU_hours": 0.096, "longest_run": "Our DFT code, r²SCAN DFPT permittivity and Born charges with their ground state (5 atoms, 256 k-points, 256-point k-mesh for the field's response in a reduced basis): 49 s on 4 vCPUs (Intel Xeon)", "notes_on_the_results": {"notes": ["The static permittivity is too unsure to count as a result. A polar vibration, at 43i cm⁻¹, is too near zero to tell whether the crystal would distort, since for such a vibration a real frequency under 55 cm⁻¹ can't be told from an imaginary one."]}}, {"method": "r²SCAN", "program": "our DFT code", "structure_from": "r²SCAN+D4", "calculation": "the dielectric response", "qualified_as": {"refractive index": "of the electrons alone, at long wavelengths"}, "caution": "Some of these results are doubtful; see the notes after them.", "values": {"electronic permittivity": 5.63, "refractive index": 2.37}, "minus_measured": {"electronic permittivity": 0.53, "refractive index": 0.11}, "vCPU_hours": 0.077, "longest_run": "Our DFT code, r²SCAN DFPT permittivity and Born charges with their ground state (5 atoms, 256 k-points, 256-point k-mesh for the field's response in a reduced basis): 50 s on 4 vCPUs (Intel Xeon)", "notes_on_the_results": {"notes": ["A vibration at Γ is imaginary, at 71i cm⁻¹, so in r²SCAN+D4 the crystal would distort, unless zero-point motion or heat holds it."]}}, {"method": "r²SCAN+D3", "program": "our DFT code", "structure_from": "r²SCAN+D3", "calculation": "the dielectric response", "qualified_as": {"refractive index": "of the electrons alone, at long wavelengths"}, "caution": "Some of these results are doubtful; see the notes after them.", "values": {"electronic permittivity": 5.62, "refractive index": 2.37}, "minus_measured": {"electronic permittivity": 0.52, "refractive index": 0.11}, "vCPU_hours": 0.11, "longest_run": "Our DFT code, r²SCAN+D3 DFPT Γ-point phonons, permittivity and Born charges with their ground state (5 atoms, 256 k-points, 256-point k-mesh for the field's response in a reduced basis): 98 s on 4 vCPUs (Intel Xeon)", "notes_on_the_results": {"notes": ["The static permittivity is too unsure to count as a result. A polar vibration, at 51i cm⁻¹, is too near zero to tell whether the crystal would distort, since for such a vibration a real frequency under 55 cm⁻¹ can't be told from an imaginary one."]}}], "hybrid functionals": [{"method": "B3LYP", "program": "our DFT code", "structure_from": "B3LYP", "calculation": "the dielectric response", "qualified_as": {"refractive index": "of the electrons alone, at long wavelengths"}, "caution": "Some of these results are doubtful; see the notes after them.", "values": {"electronic permittivity": 5.17, "refractive index": 2.27}, "minus_measured": {"electronic permittivity": 0.07, "refractive index": 0.01}, "vCPU_hours": 1.4, "longest_run": "Our DFT code, B3LYP DFPT Γ-point phonons with their ground state (5 atoms, 256 k-points): 4.3 min on 16 vCPUs (Intel Xeon)", "notes_on_the_results": {"notes": ["A vibration at Γ is imaginary, at 165i cm⁻¹, so in B3LYP the crystal would distort, unless zero-point motion or heat holds it."]}}, {"method": "HSE06", "program": "our DFT code", "structure_from": "HSE06", "calculation": "the dielectric response", "qualified_as": {"refractive index": "of the electrons alone, at long wavelengths"}, "caution": "Some of these results are doubtful; see the notes after them.", "values": {"electronic permittivity": 5.07, "refractive index": 2.25}, "minus_measured": {"electronic permittivity": -0.03, "refractive index": -0.01}, "vCPU_hours": 1.7, "longest_run": "Our DFT code, HSE06 DFPT Γ-point phonons with their ground state (5 atoms, 256 k-points): 4.4 min on 16 vCPUs (Intel Xeon)", "notes_on_the_results": {"notes": ["A vibration at Γ is imaginary, at 107i cm⁻¹, so in HSE06 the crystal would distort, unless zero-point motion or heat holds it."]}}, {"method": "HSE06+D3", "program": "our DFT code", "structure_from": "HSE06+D3", "calculation": "the dielectric response", "qualified_as": {"refractive index": "of the electrons alone, at long wavelengths"}, "caution": "Some of these results are doubtful; see the notes after them.", "values": {"electronic permittivity": 5.05, "refractive index": 2.25}, "minus_measured": {"electronic permittivity": -0.05, "refractive index": -0.01}, "vCPU_hours": 0.9, "longest_run": "Our DFT code, HSE06+D3 DFPT Γ-point phonons with their ground state (5 atoms, 256 k-points): 98 s on 16 vCPUs (Intel Xeon)", "notes_on_the_results": {"notes": ["The static permittivity is too unsure to count as a result. It rests on a polar vibration so soft, at 58 cm⁻¹, that a small error in the forces would change it by more than a fifth."]}}, {"method": "HSEsol", "program": "our DFT code", "structure_from": "HSEsol", "calculation": "the dielectric response", "qualified_as": {"refractive index": "of the electrons alone, at long wavelengths"}, "caution": "Some of these results are doubtful; see the notes after them.", "values": {"electronic permittivity": 5.1, "refractive index": 2.26}, "minus_measured": {"electronic permittivity": 0.0, "refractive index": 0.0}, "vCPU_hours": 0.79, "longest_run": "Our DFT code, HSEsol DFPT Γ-point phonons with their ground state (5 atoms, 256 k-points): 2.1 min on 16 vCPUs (Intel Xeon)", "notes_on_the_results": {"notes": ["The static permittivity is too unsure to count as a result. A polar vibration, at 30i cm⁻¹, is too near zero to tell whether the crystal would distort, since for such a vibration a real frequency under 56 cm⁻¹ can't be told from an imaginary one."]}}, {"method": "PBE0", "program": "our DFT code", "structure_from": "PBE0", "calculation": "the dielectric response", "qualified_as": {"refractive index": "of the electrons alone, at long wavelengths"}, "caution": "Some of these results are doubtful; see the notes after them.", "values": {"electronic permittivity": 5.03, "refractive index": 2.24}, "minus_measured": {"electronic permittivity": -0.07, "refractive index": -0.02}, "vCPU_hours": 0.99, "longest_run": "Our DFT code, PBE0 DFPT Γ-point phonons with their ground state (5 atoms, 256 k-points): 1.8 min on 16 vCPUs (Intel Xeon)", "notes_on_the_results": {"notes": ["A vibration at Γ is imaginary, at 112i cm⁻¹, so in PBE0 the crystal would distort, unless zero-point motion or heat holds it."]}}, {"method": "r²SCAN0", "program": "our DFT code", "structure_from": "r²SCAN0", "calculation": "the dielectric response", "qualified_as": {"refractive index": "of the electrons alone, at long wavelengths"}, "caution": "Some of these results are doubtful; see the notes after them.", "values": {"electronic permittivity": 4.76, "refractive index": 2.18}, "minus_measured": {"electronic permittivity": -0.34, "refractive index": -0.08}, "vCPU_hours": 1.6, "longest_run": "Our DFT code, r²SCAN0 DFPT Γ-point phonons with their ground state (5 atoms, 256 k-points): 4.7 min on 16 vCPUs (Intel Xeon)", "notes_on_the_results": {"notes": ["A vibration at Γ is imaginary, at 61i cm⁻¹, so in r²SCAN0 the crystal would distort, unless zero-point motion or heat holds it."]}}, {"method": "r²SCANh", "program": "our DFT code", "structure_from": "r²SCANh", "calculation": "the dielectric response", "qualified_as": {"refractive index": "of the electrons alone, at long wavelengths"}, "caution": "Some of these results are doubtful; see the notes after them.", "values": {"electronic permittivity": 5.23, "refractive index": 2.29}, "minus_measured": {"electronic permittivity": 0.13, "refractive index": 0.03}, "vCPU_hours": 1.0, "longest_run": "Our DFT code, r²SCANh DFPT Γ-point phonons with their ground state (5 atoms, 256 k-points): 1.8 min on 16 vCPUs (Intel Xeon)", "notes_on_the_results": {"notes": ["A vibration at Γ is imaginary, at 86i cm⁻¹, so in r²SCANh the crystal would distort, unless zero-point motion or heat holds it."]}}]}, "notes_on_the_results": {"notes_on_several_methods": [{"methods": ["BLYP", "PBE", "PBEsol", "revPBE", "RPBE", "PBE+D3", "revPBE+D3", "r²SCAN in our DFT code, on the structure from r²SCAN", "r²SCAN in VASP 6.6.1, on the structure from r²SCAN", "r²SCAN in our DFT code, on the structure from r²SCAN+D4", "B3LYP", "HSE06", "PBE0", "r²SCAN0", "r²SCANh"], "note": "The static permittivity is too unsure to count as a result."}]}}